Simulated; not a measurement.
{"formula": "LaTe", "space_group": "Fm-3m", "property": "cell", "units": {"volume": "Å³ per atom", "a": "Å"}, "notes": ["The measured volume is a single paper's, mostly at room temperature, and other papers' can differ from it by 1 or 2%.", "A calculated cell leaves out zero-point and thermal expansion, unless its method names them.", "The starting structure is a measured one from the Crystallography Open Database, with 2 atoms in the primitive cell.", "A method without structure_from relaxed the crystal itself. Its time sums all of its runs on this crystal, with any search of magnetic orders. A method with structure_from starts from that ground state, whose runs its time leaves out, and so does one with relaxed_again_from, which then relaxes the crystal by its own method. Runs on elements and free atoms, which many crystals share, are mostly left out too. Machines differ, so like runs' times can differ severalfold. K-points are counted before symmetry."], "measured": [{"quantity": "volume", "value": 33.32, "conditions": "at an unlisted temperature", "source": "Ramsey et al., Inorganic Chemistry 4, 1154, 1965; COD 4344351"}, {"quantity": "a", "value": 6.436, "conditions": "at an unlisted temperature", "source": "Ramsey et al., Inorganic Chemistry 4, 1154, 1965; COD 4344351"}], "calculated": {"the local density approximation": [{"method": "LDA", "program": "our DFT code", "values": {"volume": 31.91, "a": 6.344}, "minus_measured": {"volume": -1.41, "a": -0.092}, "volume_above_measured_percent": -4.2, "vCPU_hours": 0.037, "longest_run": "Our DFT code, LDA relaxation (2 atoms, 15×15×15 k-mesh, 3 steps): 8 s on 4 vCPUs (Intel Xeon)"}], "GGAs": [{"method": "AM05", "program": "VASP 6.6.1", "values": {"volume": 32.72, "a": 6.397}, "minus_measured": {"volume": -0.6, "a": -0.039}, "volume_above_measured_percent": -1.8}, {"method": "BLYP", "program": "our DFT code", "values": {"volume": 36.35, "a": 6.625}, "minus_measured": {"volume": 3.03, "a": 0.189}, "volume_above_measured_percent": 9.1, "vCPU_hours": 0.066, "longest_run": "Our DFT code, BLYP relaxation (2 atoms, 11×11×11 k-mesh, 5 steps): 7 s on 4 vCPUs (Intel Xeon)"}, {"method": "PBE", "program": "our DFT code", "values": {"volume": 34.12, "a": 6.487}, "minus_measured": {"volume": 0.8, "a": 0.051}, "volume_above_measured_percent": 2.4, "vCPU_hours": 0.07, "longest_run": "Our DFT code, PBE relaxation (2 atoms, 11×11×11 k-mesh, spin-polarised, 4 steps): 10 s on 4 vCPUs (Intel Xeon)"}, {"method": "PBEsol", "program": "our DFT code", "values": {"volume": 32.62, "a": 6.39}, "minus_measured": {"volume": -0.7, "a": -0.046}, "volume_above_measured_percent": -2.1, "vCPU_hours": 0.049, "longest_run": "Our DFT code, PBEsol relaxation (2 atoms, 11×11×11 k-mesh, spin-polarised, 4 steps): 9 s on 4 vCPUs (Intel Xeon)"}, {"method": "revPBE", "program": "our DFT code", "values": {"volume": 34.79, "a": 6.529}, "minus_measured": {"volume": 1.47, "a": 0.093}, "volume_above_measured_percent": 4.4, "vCPU_hours": 0.069, "longest_run": "Our DFT code, revPBE relaxation (2 atoms, 11×11×11 k-mesh, spin-polarised, 4 steps): 9 s on 4 vCPUs (Intel Xeon)"}, {"method": "RPBE", "program": "our DFT code", "values": {"volume": 35.07, "a": 6.547}, "minus_measured": {"volume": 1.75, "a": 0.111}, "volume_above_measured_percent": 5.2, "vCPU_hours": 0.074, "longest_run": "Our DFT code, RPBE relaxation (2 atoms, 11×11×11 k-mesh, spin-polarised, 4 steps): 9 s on 4 vCPUs (Intel Xeon)"}, {"method": "PBEsol, at 300 K with vibrations, on the crystal relaxed again in that", "program": "Our DFT code; the learned potential PET-MAD; the learned potential PET-OMat", "relaxed_again_from": "r²SCAN+rVV10", "calculation": "quasi-harmonic phonons", "notes": ["Learned potentials only chose its wavevectors and screened its stability."], "values": {"volume": 32.95}, "details": {"volume": "and 32.62 without them"}, "minus_measured": {"volume": -0.37}, "vCPU_hours": 2.2, "longest_run": "Our DFT code, PBEsol single point (12 atoms, 100 k-points): 80 s on 4 vCPUs (Intel Xeon)"}], "GGAs with dispersion forces": [{"method": "BEEF-vdW", "program": "VASP 6.6.1", "values": {"volume": 34.68, "a": 6.522}, "minus_measured": {"volume": 1.36, "a": 0.086}, "volume_above_measured_percent": 4.1}, {"method": "optB86b-vdW", "program": "VASP 6.6.1", "values": {"volume": 33.37, "a": 6.439}, "minus_measured": {"volume": 0.05, "a": 0.003}, "volume_above_measured_percent": 0.1}, {"method": "optB88-vdW", "program": "VASP 6.6.1", "values": {"volume": 34.04, "a": 6.482}, "minus_measured": {"volume": 0.72, "a": 0.046}, "volume_above_measured_percent": 2.2}, {"method": "PBE+D3", "program": "our DFT code", "values": {"volume": 32.81, "a": 6.403}, "minus_measured": {"volume": -0.51, "a": -0.033}, "volume_above_measured_percent": -1.5, "vCPU_hours": 0.07, "longest_run": "Our DFT code, PBE+D3 relaxation (2 atoms, 11×11×11 k-mesh, spin-polarised, 4 steps): 8 s on 4 vCPUs (Intel Xeon)"}, {"method": "rev-vdW-DF2", "program": "VASP 6.6.1", "values": {"volume": 33.46, "a": 6.445}, "minus_measured": {"volume": 0.14, "a": 0.009}, "volume_above_measured_percent": 0.4}, {"method": "revPBE+D3", "program": "our DFT code", "values": {"volume": 32.35, "a": 6.373}, "minus_measured": {"volume": -0.97, "a": -0.063}, "volume_above_measured_percent": -2.9, "vCPU_hours": 0.064, "longest_run": "Our DFT code, revPBE+D3 relaxation (2 atoms, 11×11×11 k-mesh, spin-polarised, 4 steps): 8 s on 4 vCPUs (Intel Xeon)"}, {"method": "rVV10", "program": "VASP 6.6.1", "values": {"volume": 35.01, "a": 6.543}, "minus_measured": {"volume": 1.69, "a": 0.107}, "volume_above_measured_percent": 5.1}, {"method": "vdW-DF-cx", "program": "VASP 6.6.1", "values": {"volume": 32.86, "a": 6.406}, "minus_measured": {"volume": -0.46, "a": -0.03}, "volume_above_measured_percent": -1.4}, {"method": "vdW-DF2", "program": "VASP 6.6.1", "values": {"volume": 37.37, "a": 6.687}, "minus_measured": {"volume": 4.05, "a": 0.251}, "volume_above_measured_percent": 12.1}, {"method": "vdW-DF3-opt2", "program": "VASP 6.6.1", "values": {"volume": 33.3, "a": 6.434}, "minus_measured": {"volume": -0.02, "a": -0.002}, "volume_above_measured_percent": -0.1}], "meta-GGAs": [{"method": "LAK", "program": "VASP 6.6.1", "values": {"volume": 35.97, "a": 6.602}, "minus_measured": {"volume": 2.65, "a": 0.166}, "volume_above_measured_percent": 7.9}, {"method": "MS2", "program": "VASP 6.6.1", "values": {"volume": 33.15, "a": 6.425}, "minus_measured": {"volume": -0.17, "a": -0.011}, "volume_above_measured_percent": -0.5}, {"method": "revTPSS", "program": "VASP 6.6.1", "values": {"volume": 33.45, "a": 6.444}, "minus_measured": {"volume": 0.13, "a": 0.008}, "volume_above_measured_percent": 0.4}, {"method": "r²SCAN", "program": "our DFT code", "values": {"volume": 34.24, "a": 6.494}, "minus_measured": {"volume": 0.92, "a": 0.058}, "volume_above_measured_percent": 2.7, "vCPU_hours": 0.084, "longest_run": "Our DFT code, r²SCAN relaxation (2 atoms, 15×15×15 k-mesh, 4 steps): 9 s on 4 vCPUs (Intel Xeon)"}, {"method": "r²SCAN", "program": "VASP 6.6.1", "values": {"volume": 34.22, "a": 6.493}, "minus_measured": {"volume": 0.9, "a": 0.057}, "volume_above_measured_percent": 2.7}, {"method": "r²SCAN+D3", "program": "our DFT code", "values": {"volume": 33.65, "a": 6.457}, "minus_measured": {"volume": 0.33, "a": 0.021}, "volume_above_measured_percent": 1.0, "vCPU_hours": 0.084, "longest_run": "Our DFT code, r²SCAN+D3 relaxation (2 atoms, 15×15×15 k-mesh, 3 steps): 10 s on 4 vCPUs (Intel Xeon)"}, {"method": "r²SCAN+D4", "program": "our DFT code", "values": {"volume": 33.9, "a": 6.473}, "minus_measured": {"volume": 0.58, "a": 0.037}, "volume_above_measured_percent": 1.7, "vCPU_hours": 0.086, "longest_run": "Our DFT code, r²SCAN+D4 relaxation (2 atoms, 11×11×11 k-mesh, spin-polarised, 4 steps): 10 s on 4 vCPUs (Intel Xeon)"}, {"method": "r²SCAN+rVV10", "program": "our DFT code", "values": {"volume": 33.73, "a": 6.462}, "minus_measured": {"volume": 0.41, "a": 0.026}, "volume_above_measured_percent": 1.2, "vCPU_hours": 0.093, "longest_run": "Our DFT code, r²SCAN+rVV10 relaxation (2 atoms, 11×11×11 k-mesh, spin-polarised, 4 steps): 11 s on 4 vCPUs (Intel Xeon)"}, {"method": "SCAN", "program": "VASP 6.6.1", "values": {"volume": 34.03, "a": 6.481}, "minus_measured": {"volume": 0.71, "a": 0.045}, "volume_above_measured_percent": 2.1}, {"method": "r²SCAN+rVV10, at 300 K with vibrations", "program": "Our DFT code; the learned potential PET-MAD; the learned potential PET-OMat", "structure_from": "r²SCAN+rVV10", "calculation": "quasi-harmonic phonons", "notes": ["Learned potentials only chose its wavevectors and screened its stability."], "values": {"volume": 34.07}, "details": {"volume": "and 33.73 without them"}, "minus_measured": {"volume": 0.75}, "vCPU_hours": 4.0, "longest_run": "Our DFT code, r²SCAN+rVV10 single point (12 atoms, 72 k-points): 1.7 min on 16 vCPUs (Intel Xeon)"}], "hybrid functionals": [{"method": "B3LYP", "program": "our DFT code", "values": {"volume": 35.44, "a": 6.57}, "minus_measured": {"volume": 2.12, "a": 0.134}, "volume_above_measured_percent": 6.4, "vCPU_hours": 0.48, "longest_run": "Our DFT code, B3LYP relaxation (2 atoms, 9×9×9 k-mesh, 4 steps): 74 s on 16 vCPUs (AMD EPYC)"}, {"method": "HSE06", "program": "our DFT code", "values": {"volume": 33.63, "a": 6.456}, "minus_measured": {"volume": 0.31, "a": 0.02}, "volume_above_measured_percent": 0.9, "vCPU_hours": 0.51, "longest_run": "Our DFT code, HSE06 relaxation (2 atoms, 9×9×9 k-mesh, 4 steps): 78 s on 16 vCPUs (AMD EPYC)"}, {"method": "HSE06+D3", "program": "our DFT code", "values": {"volume": 31.84, "a": 6.339}, "minus_measured": {"volume": -1.48, "a": -0.097}, "volume_above_measured_percent": -4.4, "vCPU_hours": 0.55, "longest_run": "Our DFT code, HSE06+D3 relaxation (2 atoms, 9×9×9 k-mesh, 5 steps): 88 s on 16 vCPUs (AMD EPYC)"}, {"method": "HSEsol", "program": "our DFT code", "values": {"volume": 32.71, "a": 6.396}, "minus_measured": {"volume": -0.61, "a": -0.04}, "volume_above_measured_percent": -1.8, "vCPU_hours": 0.53, "longest_run": "Our DFT code, HSEsol relaxation (2 atoms, 9×9×9 k-mesh, 5 steps): 84 s on 16 vCPUs (AMD EPYC)"}, {"method": "PBE0", "program": "our DFT code", "values": {"volume": 33.62, "a": 6.455}, "minus_measured": {"volume": 0.3, "a": 0.019}, "volume_above_measured_percent": 0.9, "vCPU_hours": 0.55, "longest_run": "Our DFT code, PBE0 relaxation (2 atoms, 9×9×9 k-mesh, 4 steps): 89 s on 16 vCPUs (AMD EPYC)"}, {"method": "r²SCAN0", "program": "our DFT code", "values": {"volume": 33.85, "a": 6.47}, "minus_measured": {"volume": 0.53, "a": 0.034}, "volume_above_measured_percent": 1.6, "vCPU_hours": 0.64, "longest_run": "Our DFT code, r²SCAN0 relaxation (2 atoms, 9×9×9 k-mesh, 4 steps): 1.8 min on 16 vCPUs (Intel Xeon)"}, {"method": "r²SCANh", "program": "our DFT code", "values": {"volume": 34.04, "a": 6.482}, "minus_measured": {"volume": 0.72, "a": 0.046}, "volume_above_measured_percent": 2.2, "vCPU_hours": 0.49, "longest_run": "Our DFT code, r²SCANh relaxation (2 atoms, 9×9×9 k-mesh, 4 steps): 75 s on 16 vCPUs (AMD EPYC)"}]}, "without_a_value": [{"methods": ["OFR2 in VASP"], "why": "Our set-up doesn't run it."}, {"methods": ["AFQMC on the volume"], "why": "Our set-up doesn't run it: AFQMC isn't set up for La, for want of an atomic dataset with which its Hartree–Fock and RPA parts are known to be sound."}]}